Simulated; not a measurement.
{"formula": "Re", "space_group": "P6_3/mmc", "property": "heat capacity and entropy", "units": {"heat capacity": "J/(K·mol of atoms)", "standard entropy": "J/(K·mol of atoms)"}, "notes": ["A measured heat capacity is at constant pressure, and so tends to lie above one at constant volume. It also includes any share of the spins and of the conduction electrons.", "A measured entropy includes any share of the spins and of the conduction electrons, and what expansion adds, which a value at a fixed volume leaves out.", "The starting structure is a measured one from the Crystallography Open Database, with 2 atoms in the primitive cell.", "A method without structure_from relaxed the crystal itself. Its time sums all of its runs on this crystal, with any search of magnetic orders. A method with structure_from starts from that ground state, whose runs its time leaves out, and so does one with relaxed_again_from, which then relaxes the crystal by its own method. Runs on elements and free atoms, which many crystals share, are mostly left out too. Machines differ, so like runs' times can differ severalfold. K-points are counted before symmetry."], "measured": [{"quantity": "heat capacity", "value": 25.5, "conditions": "at 298.15 K, from a thermochemical table", "source": "quoted by the CRC Handbook of Chemistry and Physics, 2000"}, {"quantity": "standard entropy", "value": 36.9, "conditions": "at 298.15 K, from a thermochemical table", "source": "quoted by the CRC Handbook of Chemistry and Physics, 2000"}], "calculated": {"learned potentials": [{"method": "PET-MAD, quasi-harmonic to first order, at constant pressure, on a structure that the potential relaxed and DFT didn't, at 300 K", "program": "the learned potential PET-MAD", "relaxed_again_from": "r²SCAN", "calculation": "quasi-harmonic phonons in a learned potential", "values": {"heat capacity": 24.5}, "minus_measured": {"heat capacity": -1.0}, "vCPU_hours": 0.061, "longest_run": "The learned potential PET-MAD, relaxation, and quasi-harmonic phonons in supercells (2-atom unit cell): 42 s on 4 vCPUs (AMD EPYC)"}, {"method": "PET-OMAD, quasi-harmonic to first order, at constant pressure, on a structure that the potential relaxed and DFT didn't, at 300 K", "program": "the learned potential PET-OMAD", "relaxed_again_from": "r²SCAN", "calculation": "quasi-harmonic phonons in a learned potential", "values": {"heat capacity": 24.7}, "minus_measured": {"heat capacity": -0.8}, "vCPU_hours": 0.039, "longest_run": "The learned potential PET-OMAD, relaxation, and quasi-harmonic phonons in supercells (2-atom unit cell): 27 s on 4 vCPUs (AMD EPYC)"}, {"method": "PET-OMat, quasi-harmonic to first order, at constant pressure, on a structure that the potential relaxed and DFT didn't, at 300 K", "program": "the learned potential PET-OMat", "relaxed_again_from": "r²SCAN", "calculation": "quasi-harmonic phonons in a learned potential", "values": {"heat capacity": 24.9}, "minus_measured": {"heat capacity": -0.6}, "vCPU_hours": 0.041, "longest_run": "The learned potential PET-OMat, relaxation, and quasi-harmonic phonons in supercells (2-atom unit cell): 27 s on 4 vCPUs (AMD EPYC)"}], "GGAs": [{"method": "PBEsol, quasi-harmonic to first order, at constant pressure, with the electrons' part, if any, at 300 K, on the crystal relaxed again in that", "program": "The DFT code; the learned potential PET-OMAD; the learned potential PET-MAD; the learned potential PET-OMat", "relaxed_again_from": "r²SCAN", "calculation": "quasi-harmonic phonons", "notes": ["Learned potentials only chose its wavevectors and screened its stability."], "values": {"heat capacity": 24.8}, "minus_measured": {"heat capacity": -0.7}, "vCPU_hours": 0.39, "longest_run": "PBEsol single point (8 atoms, 252 k-points): 27 s on 4 vCPUs (Intel Xeon)"}], "meta-GGAs": [{"method": "r²SCAN, quasi-harmonic to first order, at constant pressure, with the electrons' part, if any, at 300 K", "program": "The DFT code; the learned potential PET-OMAD; the learned potential PET-MAD; the learned potential PET-OMat", "structure_from": "r²SCAN", "calculation": "quasi-harmonic phonons", "notes": ["Learned potentials only chose its wavevectors and screened its stability."], "values": {"heat capacity": 24.9}, "minus_measured": {"heat capacity": -0.6}, "vCPU_hours": 0.66, "longest_run": "r²SCAN single point (8 atoms, 252 k-points): 61 s on 4 vCPUs (Intel Xeon)"}]}}